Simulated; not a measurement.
{"formula": "K2Te", "space_group": "Fm-3m", "property": "cell", "units": {"volume": "Å³ per atom", "a": "Å"}, "notes": ["The measured volume is a single paper's, mostly at room temperature, and other papers' can differ from it by 1 or 2%.", "A calculated cell leaves out zero-point and thermal expansion, unless its method names them.", "The starting structure is a measured one from the Crystallography Open Database, with 3 atoms in the primitive cell.", "A method without structure_from relaxed the crystal itself. Its time sums all of its runs on this crystal, with any search of magnetic orders. A method with structure_from starts from that ground state, whose runs its time leaves out, and so does one with relaxed_again_from, which then relaxes the crystal by its own method. Runs on elements and free atoms, which many crystals share, are mostly left out too. Machines differ, so like runs' times can differ severalfold. K-points are counted before symmetry."], "measured": [{"quantity": "volume", "value": 45.15, "conditions": "at an unlisted temperature", "source": "Zintl et al., Zeitschrift für Elektrochemie und angewandte physikalische Chemie 40, 588, 1934; COD 1011377", "remark": "Cells that old were often given in kX units, and so may be 0.2% too short."}, {"quantity": "a", "value": 8.152, "conditions": "at an unlisted temperature", "source": "Zintl et al., Zeitschrift für Elektrochemie und angewandte physikalische Chemie 40, 588, 1934; COD 1011377"}], "calculated": {"the local density approximation": [{"method": "LDA", "program": "our DFT code", "values": {"volume": 41.49, "a": 7.926}, "minus_measured": {"volume": -3.66, "a": -0.226}, "volume_above_measured_percent": -8.1, "vCPU_hours": 0.014, "longest_run": "Our DFT code, LDA single point (3 atoms, 4×4×4 k-mesh, spin-polarised): 3 s on 4 vCPUs (AMD EPYC)"}], "GGAs": [{"method": "AM05", "program": "VASP 6.6.1", "values": {"volume": 45.58, "a": 8.178}, "minus_measured": {"volume": 0.43, "a": 0.026}, "volume_above_measured_percent": 1.0}, {"method": "BLYP", "program": "our DFT code", "values": {"volume": 48.62, "a": 8.356}, "minus_measured": {"volume": 3.47, "a": 0.204}, "volume_above_measured_percent": 7.7, "vCPU_hours": 0.017, "longest_run": "Our DFT code, BLYP relaxation (3 atoms, 7×7×7 k-mesh, 2 steps): 4 s on 4 vCPUs (Intel Xeon)"}, {"method": "PBE", "program": "VASP 6.6.1", "values": {"volume": 46.45, "a": 8.23}, "minus_measured": {"volume": 1.3, "a": 0.078}, "volume_above_measured_percent": 2.9}, {"method": "PBE", "program": "our DFT code", "values": {"volume": 46.49, "a": 8.232}, "minus_measured": {"volume": 1.34, "a": 0.08}, "volume_above_measured_percent": 3.0, "vCPU_hours": 0.016, "longest_run": "Our DFT code, PBE single point (3 atoms, 4×4×4 k-mesh, spin-polarised): 3 s on 4 vCPUs (AMD EPYC)"}, {"method": "PBEsol", "program": "our DFT code", "values": {"volume": 44.16, "a": 8.092}, "minus_measured": {"volume": -0.99, "a": -0.06}, "volume_above_measured_percent": -2.2, "vCPU_hours": 0.017, "longest_run": "Our DFT code, PBEsol single point (3 atoms, 4×4×4 k-mesh, spin-polarised): 3 s on 4 vCPUs (AMD EPYC)"}, {"method": "PBEsol", "program": "VASP 6.6.1", "values": {"volume": 44.13, "a": 8.091}, "minus_measured": {"volume": -1.02, "a": -0.061}, "volume_above_measured_percent": -2.2}, {"method": "revPBE", "program": "our DFT code", "values": {"volume": 49.07, "a": 8.382}, "minus_measured": {"volume": 3.92, "a": 0.23}, "volume_above_measured_percent": 8.7, "vCPU_hours": 0.017, "longest_run": "Our DFT code, revPBE single point (3 atoms, 4×4×4 k-mesh, spin-polarised): 3 s on 4 vCPUs (AMD EPYC)"}, {"method": "RPBE", "program": "our DFT code", "values": {"volume": 49.59, "a": 8.411}, "minus_measured": {"volume": 4.44, "a": 0.259}, "volume_above_measured_percent": 9.8, "vCPU_hours": 0.017, "longest_run": "Our DFT code, RPBE single point (3 atoms, 4×4×4 k-mesh, spin-polarised): 3 s on 4 vCPUs (AMD EPYC)"}], "GGAs with dispersion forces": [{"method": "BEEF-vdW", "program": "VASP 6.6.1", "values": {"volume": 47.75, "a": 8.306}, "minus_measured": {"volume": 2.6, "a": 0.154}, "volume_above_measured_percent": 5.8}, {"method": "optB86b-vdW", "program": "VASP 6.6.1", "values": {"volume": 44.48, "a": 8.112}, "minus_measured": {"volume": -0.67, "a": -0.04}, "volume_above_measured_percent": -1.5}, {"method": "optB88-vdW", "program": "VASP 6.6.1", "values": {"volume": 44.57, "a": 8.117}, "minus_measured": {"volume": -0.58, "a": -0.035}, "volume_above_measured_percent": -1.3}, {"method": "PBE+D3", "program": "our DFT code", "values": {"volume": 43.97, "a": 8.081}, "minus_measured": {"volume": -1.18, "a": -0.071}, "volume_above_measured_percent": -2.6, "vCPU_hours": 0.017, "longest_run": "Our DFT code, PBE+D3 relaxation (3 atoms, 4×4×4 k-mesh, 5 steps): 3 s on 4 vCPUs (AMD EPYC)"}, {"method": "rev-vdW-DF2", "program": "VASP 6.6.1", "values": {"volume": 44.75, "a": 8.128}, "minus_measured": {"volume": -0.4, "a": -0.024}, "volume_above_measured_percent": -0.9}, {"method": "revPBE+D3", "program": "our DFT code", "values": {"volume": 44.29, "a": 8.1}, "minus_measured": {"volume": -0.86, "a": -0.052}, "volume_above_measured_percent": -1.9, "vCPU_hours": 0.019, "longest_run": "Our DFT code, revPBE+D3 single point with band energies (3 atoms, 4×4×4 k-mesh, bands at 33 k-points): 4 s on 4 vCPUs (Intel Xeon)"}, {"method": "rVV10", "program": "VASP 6.6.1", "values": {"volume": 45.01, "a": 8.144}, "minus_measured": {"volume": -0.14, "a": -0.008}, "volume_above_measured_percent": -0.3}, {"method": "vdW-DF-cx", "program": "VASP 6.6.1", "values": {"volume": 44.96, "a": 8.141}, "minus_measured": {"volume": -0.19, "a": -0.011}, "volume_above_measured_percent": -0.4}, {"method": "vdW-DF2", "program": "VASP 6.6.1", "values": {"volume": 47.27, "a": 8.278}, "minus_measured": {"volume": 2.12, "a": 0.126}, "volume_above_measured_percent": 4.7}, {"method": "vdW-DF3-opt2", "program": "VASP 6.6.1", "values": {"volume": 44.21, "a": 8.095}, "minus_measured": {"volume": -0.94, "a": -0.057}, "volume_above_measured_percent": -2.1}], "meta-GGAs": [{"method": "LAK", "program": "VASP 6.6.1", "values": {"volume": 45.58, "a": 8.178}, "minus_measured": {"volume": 0.43, "a": 0.026}, "volume_above_measured_percent": 1.0}, {"method": "MS2", "program": "VASP 6.6.1", "values": {"volume": 45.27, "a": 8.159}, "minus_measured": {"volume": 0.12, "a": 0.007}, "volume_above_measured_percent": 0.3}, {"method": "revTPSS", "program": "VASP 6.6.1", "values": {"volume": 46.52, "a": 8.234}, "minus_measured": {"volume": 1.37, "a": 0.082}, "volume_above_measured_percent": 3.0}, {"method": "r²SCAN", "program": "our DFT code", "values": {"volume": 45.65, "a": 8.182}, "minus_measured": {"volume": 0.5, "a": 0.03}, "volume_above_measured_percent": 1.1, "vCPU_hours": 0.029, "longest_run": "Our DFT code, r²SCAN relaxation (3 atoms, 7×7×7 k-mesh, 2 steps): 6 s on 4 vCPUs (Intel Xeon Platinum 8488C)"}, {"method": "r²SCAN", "program": "VASP 6.6.1", "values": {"volume": 45.6, "a": 8.18}, "minus_measured": {"volume": 0.45, "a": 0.028}, "volume_above_measured_percent": 1.0}, {"method": "r²SCAN", "program": "ABINIT 10.8.3", "values": {"volume": 45.76, "a": 8.189}, "minus_measured": {"volume": 0.61, "a": 0.037}, "volume_above_measured_percent": 1.4}, {"method": "r²SCAN+D3", "program": "our DFT code", "values": {"volume": 44.43, "a": 8.109}, "minus_measured": {"volume": -0.72, "a": -0.043}, "volume_above_measured_percent": -1.6, "vCPU_hours": 0.02, "longest_run": "Our DFT code, r²SCAN+D3 single point (3 atoms, 4×4×4 k-mesh, spin-polarised): 4 s on 4 vCPUs (AMD EPYC)"}, {"method": "r²SCAN+D4", "program": "our DFT code", "values": {"volume": 45.15, "a": 8.152}, "minus_measured": {"volume": 0.0, "a": 0.0}, "volume_above_measured_percent": 0.0, "vCPU_hours": 0.017, "longest_run": "Our DFT code, r²SCAN+D4 single point (3 atoms, 4×4×4 k-mesh, spin-polarised): 3 s on 4 vCPUs (AMD EPYC)"}, {"method": "r²SCAN+rVV10", "program": "our DFT code", "values": {"volume": 44.62, "a": 8.12}, "minus_measured": {"volume": -0.53, "a": -0.032}, "volume_above_measured_percent": -1.2, "vCPU_hours": 0.023, "longest_run": "Our DFT code, r²SCAN+rVV10 relaxation (3 atoms, 4×4×4 k-mesh, 4 steps): 4 s on 4 vCPUs (AMD EPYC)"}, {"method": "r²SCAN-L", "program": "VASP 6.6.1", "values": {"volume": 44.74, "a": 8.128}, "minus_measured": {"volume": -0.41, "a": -0.024}, "volume_above_measured_percent": -0.9}, {"method": "SCAN", "program": "VASP 6.6.1", "values": {"volume": 45.12, "a": 8.15}, "minus_measured": {"volume": -0.03, "a": -0.002}, "volume_above_measured_percent": -0.1}], "hybrid functionals": [{"method": "B3LYP", "program": "our DFT code", "values": {"volume": 47.34, "a": 8.282}, "minus_measured": {"volume": 2.19, "a": 0.13}, "volume_above_measured_percent": 4.9, "vCPU_hours": 0.096, "longest_run": "Our DFT code, B3LYP relaxation (3 atoms, 4×4×4 k-mesh, 4 steps): 11 s on 16 vCPUs (AMD EPYC)"}, {"method": "HSE06", "program": "our DFT code", "values": {"volume": 45.84, "a": 8.194}, "minus_measured": {"volume": 0.69, "a": 0.042}, "volume_above_measured_percent": 1.5, "vCPU_hours": 0.14, "longest_run": "Our DFT code, HSE06 relaxation (3 atoms, 4×4×4 k-mesh, 4 steps): 13 s on 16 vCPUs (AMD EPYC)"}, {"method": "HSE06", "program": "VASP 6.6.1", "values": {"volume": 45.66, "a": 8.183}, "minus_measured": {"volume": 0.51, "a": 0.031}, "volume_above_measured_percent": 1.1}, {"method": "HSE06+D3", "program": "our DFT code", "values": {"volume": 42.14, "a": 7.967}, "minus_measured": {"volume": -3.01, "a": -0.185}, "volume_above_measured_percent": -6.7, "vCPU_hours": 0.11, "longest_run": "Our DFT code, HSE06+D3 relaxation (3 atoms, 4×4×4 k-mesh, 4 steps): 12 s on 16 vCPUs (Intel Xeon)"}, {"method": "HSEsol", "program": "our DFT code", "values": {"volume": 44.17, "a": 8.093}, "minus_measured": {"volume": -0.98, "a": -0.059}, "volume_above_measured_percent": -2.2, "vCPU_hours": 0.42, "longest_run": "Our DFT code, HSEsol relaxation (3 atoms, 4×4×4 k-mesh, 4 steps): 83 s on 16 vCPUs (AMD EPYC)"}, {"method": "PBE0", "program": "our DFT code", "values": {"volume": 45.71, "a": 8.186}, "minus_measured": {"volume": 0.56, "a": 0.034}, "volume_above_measured_percent": 1.3, "vCPU_hours": 0.1, "longest_run": "Our DFT code, PBE0 relaxation (3 atoms, 4×4×4 k-mesh, 3 steps): 10 s on 16 vCPUs (AMD EPYC)"}, {"method": "r²SCAN0", "program": "our DFT code", "values": {"volume": 45.34, "a": 8.164}, "minus_measured": {"volume": 0.19, "a": 0.012}, "volume_above_measured_percent": 0.4, "vCPU_hours": 0.1, "longest_run": "Our DFT code, r²SCAN0 relaxation (3 atoms, 4×4×4 k-mesh, 4 steps): 10 s on 16 vCPUs (AMD EPYC)"}, {"method": "r²SCANh", "program": "our DFT code", "values": {"volume": 45.6, "a": 8.179}, "minus_measured": {"volume": 0.45, "a": 0.027}, "volume_above_measured_percent": 1.0, "vCPU_hours": 0.099, "longest_run": "Our DFT code, r²SCANh relaxation (3 atoms, 4×4×4 k-mesh, 3 steps): 11 s on 16 vCPUs (AMD EPYC)"}]}, "without_a_value": [{"methods": ["OFR2 in VASP"], "why": "Our set-up doesn't run it."}]}